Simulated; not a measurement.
{"formula": "Cs3Sb2Br9", "space_group": "P-3m1", "property": "cell", "units": {"volume": "Å³ per atom", "a": "Å", "c": "Å"}, "notes": ["The measured volume is a single paper's, mostly at room temperature, and other papers' can differ from it by 1 or 2%.", "A calculated cell leaves out zero-point and thermal expansion, unless its method names them.", "The starting structure is a measured one from the Crystallography Open Database, with 14 atoms in the primitive cell.", "A method without structure_from relaxed the crystal itself. Its time sums all of its runs on this crystal, with any search of magnetic orders. A method with structure_from starts from that ground state, whose runs its time leaves out, and so does one with relaxed_again_from, which then relaxes the crystal by its own method. Runs on elements and free atoms, which many crystals share, are mostly left out too. Machines differ, so like runs' times can differ severalfold. K-points are counted before symmetry."], "measured": [{"quantity": "volume", "value": 37.8, "conditions": "at an unlisted temperature", "source": "Izvestiya Akademii Nauk SSSR, Neorganicheskie Materialy 29, 410, 1993; COD 1537138"}, {"quantity": "a", "value": 7.93, "conditions": "at an unlisted temperature", "source": "Izvestiya Akademii Nauk SSSR, Neorganicheskie Materialy 29, 410, 1993; COD 1537138"}, {"quantity": "c", "value": 9.716, "conditions": "at an unlisted temperature", "source": "Izvestiya Akademii Nauk SSSR, Neorganicheskie Materialy 29, 410, 1993; COD 1537138"}], "calculated": {"the local density approximation": [{"method": "LDA", "program": "our DFT code", "values": {"volume": 33.94, "a": 7.618, "c": 9.456}, "minus_measured": {"volume": -3.86, "a": -0.312, "c": -0.26}, "volume_above_measured_percent": -10.2, "vCPU_hours": 0.072, "longest_run": "Our DFT code, LDA relaxation (14 atoms, 18 k-points, 8 steps): 12 s on 4 vCPUs (AMD EPYC)"}], "GGAs": [{"method": "AM05", "program": "VASP 6.6.1", "values": {"volume": 39.75, "a": 8.079, "c": 9.844}, "minus_measured": {"volume": 1.95, "a": 0.149, "c": 0.128}, "volume_above_measured_percent": 5.2}, {"method": "BLYP", "program": "our DFT code", "values": {"volume": 45.19, "a": 8.435, "c": 10.268}, "minus_measured": {"volume": 7.39, "a": 0.505, "c": 0.552}, "volume_above_measured_percent": 19.6, "vCPU_hours": 0.12, "longest_run": "Our DFT code, BLYP relaxation (14 atoms, 18 k-points, 10 steps): 18 s on 4 vCPUs (AMD EPYC)"}, {"method": "PBE", "program": "VASP 6.6.1", "values": {"volume": 40.91, "a": 8.149, "c": 9.958}, "minus_measured": {"volume": 3.11, "a": 0.219, "c": 0.242}, "volume_above_measured_percent": 8.2}, {"method": "PBE", "program": "our DFT code", "values": {"volume": 40.93, "a": 8.151, "c": 9.96}, "minus_measured": {"volume": 3.13, "a": 0.221, "c": 0.244}, "volume_above_measured_percent": 8.3, "vCPU_hours": 0.11, "longest_run": "Our DFT code, PBE relaxation (14 atoms, 18 k-points, 8 steps): 15 s on 4 vCPUs (AMD EPYC)"}, {"method": "PBEsol", "program": "our DFT code", "values": {"volume": 36.83, "a": 7.85, "c": 9.663}, "minus_measured": {"volume": -0.97, "a": -0.08, "c": -0.053}, "volume_above_measured_percent": -2.6, "vCPU_hours": 0.18, "longest_run": "Our DFT code, PBEsol relaxation (14 atoms, 18 k-points, 8 steps): 54 s on 4 vCPUs (Intel Xeon)"}, {"method": "PBEsol", "program": "VASP 6.6.1", "values": {"volume": 36.75, "a": 7.845, "c": 9.653}, "minus_measured": {"volume": -1.05, "a": -0.085, "c": -0.063}, "volume_above_measured_percent": -2.8}, {"method": "revPBE", "program": "our DFT code", "values": {"volume": 45.83, "a": 8.471, "c": 10.325}, "minus_measured": {"volume": 8.03, "a": 0.541, "c": 0.609}, "volume_above_measured_percent": 21.3, "vCPU_hours": 0.2, "longest_run": "Our DFT code, revPBE relaxation (14 atoms, 18 k-points, 10 steps): 68 s on 4 vCPUs (Intel Xeon)"}, {"method": "RPBE", "program": "our DFT code", "values": {"volume": 46.48, "a": 8.513, "c": 10.367}, "minus_measured": {"volume": 8.68, "a": 0.583, "c": 0.651}, "volume_above_measured_percent": 23.0, "vCPU_hours": 0.16, "longest_run": "Our DFT code, RPBE relaxation (14 atoms, 18 k-points, 7 steps): 50 s on 4 vCPUs (Intel Xeon)"}], "GGAs with dispersion forces": [{"method": "BEEF-vdW", "program": "VASP 6.6.1", "values": {"volume": 42.04, "a": 8.212, "c": 10.078}, "minus_measured": {"volume": 4.24, "a": 0.282, "c": 0.362}, "volume_above_measured_percent": 11.2}, {"method": "optB86b-vdW", "program": "VASP 6.6.1", "values": {"volume": 36.81, "a": 7.837, "c": 9.689}, "minus_measured": {"volume": -0.99, "a": -0.093, "c": -0.027}, "volume_above_measured_percent": -2.6}, {"method": "optB88-vdW", "program": "VASP 6.6.1", "values": {"volume": 37.22, "a": 7.864, "c": 9.73}, "minus_measured": {"volume": -0.58, "a": -0.066, "c": 0.014}, "volume_above_measured_percent": -1.5}, {"method": "PBE+D3", "program": "our DFT code", "values": {"volume": 37.63, "a": 7.902, "c": 9.743}, "minus_measured": {"volume": -0.17, "a": -0.028, "c": 0.027}, "volume_above_measured_percent": -0.4, "vCPU_hours": 0.1, "longest_run": "Our DFT code, PBE+D3 relaxation (14 atoms, 18 k-points, 7 steps): 13 s on 4 vCPUs (AMD EPYC)"}, {"method": "rev-vdW-DF2", "program": "VASP 6.6.1", "values": {"volume": 37.04, "a": 7.854, "c": 9.709}, "minus_measured": {"volume": -0.76, "a": -0.076, "c": -0.007}, "volume_above_measured_percent": -2.0}, {"method": "revPBE+D3", "program": "our DFT code", "values": {"volume": 38.43, "a": 7.961, "c": 9.803}, "minus_measured": {"volume": 0.63, "a": 0.031, "c": 0.087}, "volume_above_measured_percent": 1.7, "vCPU_hours": 0.17, "longest_run": "Our DFT code, revPBE+D3 relaxation (14 atoms, 100 k-points, 2 steps): 20 s on 16 vCPUs (AMD EPYC)"}, {"method": "rVV10", "program": "VASP 6.6.1", "values": {"volume": 37.22, "a": 7.857, "c": 9.748}, "minus_measured": {"volume": -0.58, "a": -0.073, "c": 0.032}, "volume_above_measured_percent": -1.5}, {"method": "vdW-DF-cx", "program": "VASP 6.6.1", "values": {"volume": 36.84, "a": 7.845, "c": 9.678}, "minus_measured": {"volume": -0.96, "a": -0.085, "c": -0.038}, "volume_above_measured_percent": -2.5}, {"method": "vdW-DF2", "program": "VASP 6.6.1", "values": {"volume": 40.73, "a": 8.104, "c": 10.027}, "minus_measured": {"volume": 2.93, "a": 0.174, "c": 0.311}, "volume_above_measured_percent": 7.8}, {"method": "vdW-DF3-opt2", "program": "VASP 6.6.1", "values": {"volume": 36.42, "a": 7.806, "c": 9.661}, "minus_measured": {"volume": -1.38, "a": -0.124, "c": -0.055}, "volume_above_measured_percent": -3.6}], "meta-GGAs": [{"method": "LAK", "program": "VASP 6.6.1", "values": {"volume": 38.41, "a": 7.94, "c": 9.849}, "minus_measured": {"volume": 0.61, "a": 0.01, "c": 0.133}, "volume_above_measured_percent": 1.6}, {"method": "MS2", "program": "VASP 6.6.1", "values": {"volume": 38.73, "a": 7.994, "c": 9.796}, "minus_measured": {"volume": 0.93, "a": 0.064, "c": 0.08}, "volume_above_measured_percent": 2.5}, {"method": "revTPSS", "program": "VASP 6.6.1", "values": {"volume": 39.75, "a": 8.079, "c": 9.846}, "minus_measured": {"volume": 1.95, "a": 0.149, "c": 0.13}, "volume_above_measured_percent": 5.2}, {"method": "r²SCAN", "program": "our DFT code", "values": {"volume": 38.59, "a": 7.981, "c": 9.794}, "minus_measured": {"volume": 0.79, "a": 0.051, "c": 0.078}, "volume_above_measured_percent": 2.1, "vCPU_hours": 0.16, "longest_run": "Our DFT code, r²SCAN single point (14 atoms, 18 k-points, spin-polarised): 22 s on 4 vCPUs (Intel Xeon Platinum 8259CL)"}, {"method": "r²SCAN", "program": "VASP 6.6.1", "values": {"volume": 38.53, "a": 7.976, "c": 9.791}, "minus_measured": {"volume": 0.73, "a": 0.046, "c": 0.075}, "volume_above_measured_percent": 1.9}, {"method": "r²SCAN", "program": "ABINIT 10.8.3", "values": {"volume": 38.61, "a": 7.983, "c": 9.794}, "minus_measured": {"volume": 0.81, "a": 0.053, "c": 0.078}, "volume_above_measured_percent": 2.2}, {"method": "r²SCAN+D3", "program": "our DFT code", "values": {"volume": 37.22, "a": 7.873, "c": 9.709}, "minus_measured": {"volume": -0.58, "a": -0.057, "c": -0.007}, "volume_above_measured_percent": -1.5, "vCPU_hours": 0.18, "longest_run": "Our DFT code, r²SCAN+D3 relaxation (14 atoms, 18 k-points, 5 steps): 42 s on 4 vCPUs (Intel Xeon)"}, {"method": "r²SCAN+D4", "program": "our DFT code", "values": {"volume": 37.64, "a": 7.906, "c": 9.736}, "minus_measured": {"volume": -0.16, "a": -0.024, "c": 0.02}, "volume_above_measured_percent": -0.4, "vCPU_hours": 0.21, "longest_run": "Our DFT code, r²SCAN+D4 relaxation (14 atoms, 18 k-points, 7 steps): 57 s on 4 vCPUs (Intel Xeon)"}, {"method": "r²SCAN+rVV10", "program": "our DFT code", "values": {"volume": 36.65, "a": 7.829, "c": 9.668}, "minus_measured": {"volume": -1.15, "a": -0.101, "c": -0.048}, "volume_above_measured_percent": -3.0, "vCPU_hours": 0.16, "longest_run": "Our DFT code, r²SCAN+rVV10 relaxation (14 atoms, 18 k-points, 8 steps): 19 s on 4 vCPUs (AMD EPYC)"}, {"method": "r²SCAN-L", "program": "VASP 6.6.1", "values": {"volume": 38.06, "a": 7.936, "c": 9.771}, "minus_measured": {"volume": 0.26, "a": 0.006, "c": 0.055}, "volume_above_measured_percent": 0.7}, {"method": "SCAN", "program": "VASP 6.6.1", "values": {"volume": 37.82, "a": 7.914, "c": 9.761}, "minus_measured": {"volume": 0.02, "a": -0.016, "c": 0.045}, "volume_above_measured_percent": 0.1}], "hybrid functionals": [{"method": "B3LYP", "program": "our DFT code", "values": {"volume": 43.3, "a": 8.329, "c": 10.091}, "minus_measured": {"volume": 5.5, "a": 0.399, "c": 0.375}, "volume_above_measured_percent": 14.6, "vCPU_hours": 0.6, "longest_run": "Our DFT code, B3LYP relaxation (14 atoms, 18 k-points, 8 steps): 75 s on 16 vCPUs (AMD EPYC)"}, {"method": "HSE06", "program": "our DFT code", "values": {"volume": 40.12, "a": 8.111, "c": 9.858}, "minus_measured": {"volume": 2.32, "a": 0.181, "c": 0.142}, "volume_above_measured_percent": 6.2, "vCPU_hours": 0.61, "longest_run": "Our DFT code, HSE06 relaxation (14 atoms, 18 k-points, 7 steps): 68 s on 16 vCPUs (AMD EPYC)"}, {"method": "HSE06", "program": "VASP 6.6.1", "values": {"volume": 40.11, "a": 8.104, "c": 9.871}, "minus_measured": {"volume": 2.31, "a": 0.174, "c": 0.155}, "volume_above_measured_percent": 6.1}, {"method": "HSE06+D3", "program": "our DFT code", "values": {"volume": 36.14, "a": 7.795, "c": 9.616}, "minus_measured": {"volume": -1.66, "a": -0.135, "c": -0.1}, "volume_above_measured_percent": -4.4, "vCPU_hours": 0.53, "longest_run": "Our DFT code, HSE06+D3 relaxation (14 atoms, 18 k-points, 8 steps): 64 s on 16 vCPUs (AMD EPYC)"}, {"method": "HSEsol", "program": "our DFT code", "values": {"volume": 37.12, "a": 7.885, "c": 9.65}, "minus_measured": {"volume": -0.68, "a": -0.045, "c": -0.066}, "volume_above_measured_percent": -1.8, "vCPU_hours": 1.3, "longest_run": "Our DFT code, HSEsol relaxation (14 atoms, 18 k-points, 6 steps): 3.2 min on 16 vCPUs (AMD EPYC)"}, {"method": "PBE0", "program": "our DFT code", "values": {"volume": 40.12, "a": 8.11, "c": 9.859}, "minus_measured": {"volume": 2.32, "a": 0.18, "c": 0.143}, "volume_above_measured_percent": 6.1, "vCPU_hours": 0.53, "longest_run": "Our DFT code, PBE0 relaxation (14 atoms, 18 k-points, 7 steps): 63 s on 16 vCPUs (AMD EPYC)"}, {"method": "r²SCAN0", "program": "our DFT code", "values": {"volume": 38.4, "a": 7.974, "c": 9.764}, "minus_measured": {"volume": 0.6, "a": 0.044, "c": 0.048}, "volume_above_measured_percent": 1.6, "vCPU_hours": 0.55, "longest_run": "Our DFT code, r²SCAN0 relaxation (14 atoms, 18 k-points, 7 steps): 58 s on 16 vCPUs (AMD EPYC)"}, {"method": "r²SCANh", "program": "our DFT code", "values": {"volume": 38.5, "a": 7.976, "c": 9.784}, "minus_measured": {"volume": 0.7, "a": 0.046, "c": 0.068}, "volume_above_measured_percent": 1.9, "vCPU_hours": 0.48, "longest_run": "Our DFT code, r²SCANh relaxation (14 atoms, 18 k-points, 6 steps): 55 s on 16 vCPUs (AMD EPYC)"}]}, "without_a_value": [{"methods": ["OFR2 in VASP"], "why": "Our set-up doesn't run it."}]}